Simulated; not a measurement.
{"formula": "BaO", "space_group": "Fm-3m", "property": "permittivity and refractive index", "units": {}, "notes": ["A static permittivity can change greatly with temperature where a phonon is soft.", "The starting structure is a measured one from the Crystallography Open Database, with 2 atoms in the primitive cell.", "A method without structure_from relaxed the crystal itself. Its time sums all of its runs on this crystal, with any search of magnetic orders. A method with structure_from starts from that ground state, whose runs its time leaves out, and so does one with relaxed_again_from, which then relaxes the crystal by its own method. Runs on elements and free atoms, which many crystals share, are mostly left out too. Machines differ, so like runs' times can differ severalfold. K-points are counted before symmetry."], "measured": [{"quantity": "static permittivity", "value": 34, "conditions": "from 248 to 333 K, by dielectric measurement", "source": "quoted by Young and Frederikse, Journal of Physical and Chemical Reference Data, 1973"}, {"quantity": "electronic permittivity", "value": 3.83, "source": "quoted on the web site homepages.ucl.ac.uk"}], "calculated": {"the local density approximation": [{"method": "LDA", "program": "our DFT code", "structure_from": "LDA", "calculation": "the dielectric response", "values": {"static permittivity": 95.0, "electronic permittivity": 4.28}, "minus_measured": {"static permittivity": 61.0, "electronic permittivity": 0.45}, "vCPU_hours": 0.0067, "longest_run": "Our DFT code, LDA DFPT Γ-point phonons, permittivity and Born charges with their ground state (2 atoms, 7×7×7 k-mesh, 8×8×8 k-mesh for the field's response in a reduced basis): 6 s on 4 vCPUs (Intel Xeon)"}], "GGAs": [{"method": "BLYP", "program": "our DFT code", "structure_from": "BLYP", "calculation": "the dielectric response", "values": {"static permittivity": 94.8, "electronic permittivity": 4.0}, "minus_measured": {"static permittivity": 60.8, "electronic permittivity": 0.17}, "vCPU_hours": 0.0078, "longest_run": "Our DFT code, BLYP DFPT Γ-point phonons, permittivity and Born charges with their ground state (2 atoms, 7×7×7 k-mesh, 8×8×8 k-mesh for the field's response in a reduced basis): 7 s on 4 vCPUs (Intel Xeon)"}, {"method": "PBE", "program": "our DFT code", "structure_from": "PBE", "calculation": "the dielectric response", "values": {"static permittivity": 121, "electronic permittivity": 4.18}, "minus_measured": {"static permittivity": 87, "electronic permittivity": 0.35}, "vCPU_hours": 0.0067, "longest_run": "Our DFT code, PBE DFPT Γ-point phonons, permittivity and Born charges with their ground state (2 atoms, 7×7×7 k-mesh, 8×8×8 k-mesh for the field's response in a reduced basis): 6 s on 4 vCPUs (Intel Xeon)"}, {"method": "PBEsol", "program": "our DFT code", "structure_from": "PBEsol", "calculation": "the dielectric response", "values": {"static permittivity": 111, "electronic permittivity": 4.28}, "minus_measured": {"static permittivity": 77, "electronic permittivity": 0.45}, "vCPU_hours": 0.0067, "longest_run": "Our DFT code, PBEsol DFPT Γ-point phonons, permittivity and Born charges with their ground state (2 atoms, 7×7×7 k-mesh, 8×8×8 k-mesh for the field's response in a reduced basis): 6 s on 4 vCPUs (Intel Xeon)"}, {"method": "PBEsol, on the structure from r²SCAN", "program": "our DFT code", "structure_from": "r²SCAN", "calculation": "the electrons' response", "values": {"electronic permittivity": 4.26}, "minus_measured": {"electronic permittivity": 0.43}, "vCPU_hours": 0.0067, "longest_run": "Our DFT code, PBEsol DFPT permittivity and Born charges with their ground state (2 atoms, 7×7×7 k-mesh, 8×8×8 k-mesh for the field's response in a reduced basis): 5 s on 4 vCPUs (Intel Xeon)"}, {"method": "revPBE", "program": "our DFT code", "structure_from": "revPBE", "calculation": "the dielectric response", "caution": "Some of these results are doubtful; see the notes after them.", "values": {"electronic permittivity": 4.13}, "minus_measured": {"electronic permittivity": 0.3}, "vCPU_hours": 0.0078, "longest_run": "Our DFT code, revPBE DFPT Γ-point phonons, permittivity and Born charges with their ground state (2 atoms, 7×7×7 k-mesh, 8×8×8 k-mesh for the field's response in a reduced basis): 7 s on 4 vCPUs (Intel Xeon)", "notes_on_the_results": {"notes": ["The static permittivity is too unsure to count as a result. It rests on a polar vibration so soft, at 55 cm⁻¹, that a small error in the forces would change it by more than a fifth."]}}, {"method": "RPBE", "program": "our DFT code", "structure_from": "RPBE", "calculation": "the dielectric response", "caution": "Some of these results are doubtful; see the notes after them.", "values": {"electronic permittivity": 4.11}, "minus_measured": {"electronic permittivity": 0.28}, "vCPU_hours": 0.063, "longest_run": "Our DFT code, RPBE DFPT Γ-point phonons, permittivity and Born charges with their ground state (2 atoms, 7×7×7 k-mesh, 8×8×8 k-mesh for the field's response in a reduced basis): 57 s on 4 vCPUs (Intel Xeon)", "notes_on_the_results": {"notes": ["The static permittivity is too unsure to count as a result. It rests on a polar vibration so soft, at 48 cm⁻¹, that a small error in the forces would change it by more than a fifth."]}}], "GGAs with dispersion forces": [{"method": "PBE+D3", "program": "our DFT code", "structure_from": "PBE+D3", "calculation": "the dielectric response", "values": {"static permittivity": 84.4, "electronic permittivity": 4.19}, "minus_measured": {"static permittivity": 50.4, "electronic permittivity": 0.36}, "vCPU_hours": 0.0067, "longest_run": "Our DFT code, PBE+D3 DFPT Γ-point phonons, permittivity and Born charges with their ground state (2 atoms, 7×7×7 k-mesh, 8×8×8 k-mesh for the field's response in a reduced basis): 6 s on 4 vCPUs (Intel Xeon)"}, {"method": "revPBE+D3", "program": "our DFT code", "structure_from": "revPBE+D3", "calculation": "the dielectric response", "values": {"static permittivity": 84.1, "electronic permittivity": 4.15}, "minus_measured": {"static permittivity": 50.1, "electronic permittivity": 0.32}, "vCPU_hours": 0.0078, "longest_run": "Our DFT code, revPBE+D3 DFPT Γ-point phonons, permittivity and Born charges with their ground state (2 atoms, 7×7×7 k-mesh, 8×8×8 k-mesh for the field's response in a reduced basis): 7 s on 4 vCPUs (Intel Xeon)"}], "meta-GGAs": [{"method": "r²SCAN", "program": "our DFT code", "structure_from": "r²SCAN", "calculation": "the dielectric response", "values": {"static permittivity": 59.3, "electronic permittivity": 3.88}, "minus_measured": {"static permittivity": 25.3, "electronic permittivity": 0.05}, "vCPU_hours": 0.0078, "longest_run": "Our DFT code, r²SCAN DFPT Γ-point phonons, permittivity and Born charges with their ground state (2 atoms, 7×7×7 k-mesh): 7 s on 4 vCPUs (AMD EPYC)"}, {"method": "r²SCAN", "program": "VASP 6.6.1", "structure_from": "r²SCAN", "calculation": "the dielectric response", "notes": ["VASP calculated the response to a field from finite fields, and the vibrations at Γ from displacements in r²SCAN, for the crystal as our DFT code relaxed it."], "values": {"static permittivity": 58.9, "electronic permittivity": 3.88}, "minus_measured": {"static permittivity": 24.9, "electronic permittivity": 0.05}}, {"method": "r²SCAN", "program": "our DFT code", "structure_from": "r²SCAN+rVV10", "calculation": "the dielectric response", "values": {"electronic permittivity": 3.89}, "minus_measured": {"electronic permittivity": 0.06}, "vCPU_hours": 0.014, "longest_run": "Our DFT code, r²SCAN+rVV10 finite-difference Γ-point phonons with their ground state (2 atoms, 7×7×7 k-mesh): 10 s on 4 vCPUs (Intel Xeon)", "time_is_shared_with": ["r²SCAN+rVV10"]}, {"method": "r²SCAN", "program": "our DFT code", "structure_from": "r²SCAN+D4", "calculation": "the dielectric response", "values": {"electronic permittivity": 3.88}, "minus_measured": {"electronic permittivity": 0.05}, "vCPU_hours": 0.01, "longest_run": "Our DFT code, r²SCAN+D4 finite-difference Γ-point phonons with their ground state (2 atoms, 7×7×7 k-mesh): 5 s on 4 vCPUs (Intel Xeon)", "time_is_shared_with": ["r²SCAN+D4"]}, {"method": "r²SCAN with independent particles and r²SCAN's gap", "program": "our DFT code", "structure_from": "r²SCAN", "calculation": "an absorption spectrum", "values": {"electronic permittivity": 3.99}, "minus_measured": {"electronic permittivity": 0.16}, "vCPU_hours": 0.01, "longest_run": "Our DFT code, r²SCAN single point with independent-particle optics (2 atoms, 7×7×7 k-mesh, 14 empty bands): 7 s on 4 vCPUs (Intel Xeon)"}, {"method": "r²SCAN with spin–orbit coupling, by independent particles and with the shift to HSE06's gap", "program": "our DFT code", "structure_from": "r²SCAN", "calculation": "an absorption spectrum with spin–orbit coupling", "values": {"electronic permittivity": 3.68}, "minus_measured": {"electronic permittivity": -0.15}, "vCPU_hours": 0.53, "longest_run": "Our DFT code, r²SCAN+SOC single point with independent-particle optics (2 atoms, 7×7×7 k-mesh, 42×42×42 k-mesh for the optics, 28 empty bands): 1.7 min on 16 vCPUs (AMD EPYC)"}, {"method": "r²SCAN+D3", "program": "our DFT code", "structure_from": "r²SCAN+D3", "calculation": "the dielectric response", "values": {"static permittivity": 54.1, "electronic permittivity": 3.89}, "minus_measured": {"static permittivity": 20.1, "electronic permittivity": 0.06}, "vCPU_hours": 0.0067, "longest_run": "Our DFT code, r²SCAN+D3 DFPT Γ-point phonons, permittivity and Born charges with their ground state (2 atoms, 7×7×7 k-mesh): 6 s on 4 vCPUs (Intel Xeon)"}, {"method": "r²SCAN+D4", "program": "our DFT code", "structure_from": "r²SCAN+D4", "calculation": "the dielectric response", "values": {"static permittivity": 57.1}, "minus_measured": {"static permittivity": 23.1}, "vCPU_hours": 0.01, "longest_run": "Our DFT code, r²SCAN+D4 finite-difference Γ-point phonons with their ground state (2 atoms, 7×7×7 k-mesh): 5 s on 4 vCPUs (Intel Xeon)", "time_is_shared_with": ["r²SCAN"]}, {"method": "r²SCAN+rVV10", "program": "our DFT code", "structure_from": "r²SCAN+rVV10", "calculation": "the dielectric response", "values": {"static permittivity": 51.1}, "minus_measured": {"static permittivity": 17.1}, "vCPU_hours": 0.014, "longest_run": "Our DFT code, r²SCAN+rVV10 finite-difference Γ-point phonons with their ground state (2 atoms, 7×7×7 k-mesh): 10 s on 4 vCPUs (Intel Xeon)", "time_is_shared_with": ["r²SCAN"]}, {"method": "r²SCAN, on the structure from r²SCAN", "program": "our DFT code", "structure_from": "r²SCAN", "calculation": "the electrons' response", "values": {"electronic permittivity": 3.88}, "minus_measured": {"electronic permittivity": 0.05}, "vCPU_hours": 0.0044, "longest_run": "Our DFT code, r²SCAN DFPT permittivity and Born charges with their ground state (2 atoms, 7×7×7 k-mesh): 3 s on 4 vCPUs (Intel Xeon)"}], "hybrid functionals": [{"method": "B3LYP", "program": "our DFT code", "structure_from": "B3LYP", "calculation": "the dielectric response", "values": {"static permittivity": 58.7, "electronic permittivity": 3.6}, "minus_measured": {"static permittivity": 24.7, "electronic permittivity": -0.23}, "vCPU_hours": 0.15, "longest_run": "Our DFT code, B3LYP DFPT Γ-point phonons with their ground state (2 atoms, 7×7×7 k-mesh): 25 s on 16 vCPUs (Intel Xeon)"}, {"method": "HSE06", "program": "our DFT code", "structure_from": "HSE06", "calculation": "the dielectric response", "values": {"static permittivity": 67.1, "electronic permittivity": 3.68}, "minus_measured": {"static permittivity": 33.1, "electronic permittivity": -0.15}, "vCPU_hours": 0.2, "longest_run": "Our DFT code, HSE06 DFPT Γ-point phonons with their ground state (2 atoms, 7×7×7 k-mesh): 25 s on 16 vCPUs (Intel Xeon)"}, {"method": "HSE06+D3", "program": "our DFT code", "structure_from": "HSE06+D3", "calculation": "the dielectric response", "values": {"static permittivity": 47.4, "electronic permittivity": 3.71}, "minus_measured": {"static permittivity": 13.4, "electronic permittivity": -0.12}, "vCPU_hours": 0.2, "longest_run": "Our DFT code, HSE06+D3 DFPT Γ-point phonons with their ground state (2 atoms, 7×7×7 k-mesh): 30 s on 16 vCPUs (Intel Xeon)"}, {"method": "HSE06, on the structure from r²SCAN", "program": "our DFT code", "structure_from": "r²SCAN", "calculation": "the electrons' response", "values": {"electronic permittivity": 3.67}, "minus_measured": {"electronic permittivity": -0.16}, "vCPU_hours": 0.071, "longest_run": "Our DFT code, HSE06 DFPT permittivity and Born charges with their ground state (2 atoms, 5×5×5 k-mesh, 6×6×6 k-mesh for the field's response in a reduced basis, 3×3×3 k-mesh for the exact exchange in that response): 13 s on 16 vCPUs (Intel Xeon)"}, {"method": "HSEsol", "program": "our DFT code", "structure_from": "HSEsol", "calculation": "the dielectric response", "values": {"static permittivity": 58.3, "electronic permittivity": 3.73}, "minus_measured": {"static permittivity": 24.3, "electronic permittivity": -0.1}, "vCPU_hours": 0.25, "longest_run": "Our DFT code, HSEsol DFPT permittivity and Born charges with their ground state (2 atoms, 5×5×5 k-mesh, 6×6×6 k-mesh for the field's response in a reduced basis, 3×3×3 k-mesh for the exact exchange in that response): 36 s on 16 vCPUs (Intel Xeon)"}, {"method": "PBE0", "program": "our DFT code", "structure_from": "PBE0", "calculation": "the dielectric response", "values": {"static permittivity": 61.4, "electronic permittivity": 3.65}, "minus_measured": {"static permittivity": 27.4, "electronic permittivity": -0.18}, "vCPU_hours": 0.32, "longest_run": "Our DFT code, PBE0 DFPT Γ-point phonons with their ground state (2 atoms, 7×7×7 k-mesh): 54 s on 16 vCPUs (Intel Xeon)"}, {"method": "r²SCAN with independent particles and HSE06's gap", "program": "our DFT code", "structure_from": "r²SCAN", "calculation": "an absorption spectrum", "values": {"electronic permittivity": 3.68}, "minus_measured": {"electronic permittivity": -0.15}, "vCPU_hours": 0.027, "longest_run": "Our DFT code, r²SCAN single point with independent-particle optics (2 atoms, 7×7×7 k-mesh, 14 empty bands): 6 s on 4 vCPUs (Intel Xeon 6975P-C)"}, {"method": "r²SCAN0", "program": "our DFT code", "structure_from": "r²SCAN0", "calculation": "the dielectric response", "values": {"static permittivity": 44.2, "electronic permittivity": 3.52}, "minus_measured": {"static permittivity": 10.2, "electronic permittivity": -0.31}, "vCPU_hours": 0.16, "longest_run": "Our DFT code, r²SCAN0 DFPT Γ-point phonons with their ground state (2 atoms, 7×7×7 k-mesh): 24 s on 16 vCPUs (Intel Xeon)"}, {"method": "r²SCANh", "program": "our DFT code", "structure_from": "r²SCANh", "calculation": "the dielectric response", "values": {"static permittivity": 51.8, "electronic permittivity": 3.71}, "minus_measured": {"static permittivity": 17.8, "electronic permittivity": -0.12}, "vCPU_hours": 0.14, "longest_run": "Our DFT code, r²SCANh DFPT Γ-point phonons with their ground state (2 atoms, 7×7×7 k-mesh): 21 s on 16 vCPUs (Intel Xeon)"}], "GW and the Bethe–Salpeter equation": [{"method": "r²SCAN with independent particles and G₀W₀'s gap", "program": "our DFT code", "structure_from": "r²SCAN", "calculation": "an absorption spectrum", "values": {"electronic permittivity": 3.55}, "minus_measured": {"electronic permittivity": -0.28}, "vCPU_hours": 0.17, "longest_run": "Our DFT code, G₀W₀@r²SCAN quasiparticle energies with their ground state (2 atoms, 2×2×2 k-mesh, 1,430 bands, 600 eV screening cutoff): 92 s on 4 vCPUs (Intel Xeon)"}]}}